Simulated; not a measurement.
{"formula": "SmTe", "space_group": "Fm-3m", "property": "stiffness", "units": {"bulk modulus": "GPa"}, "notes": ["Crystals usually soften as they warm, so a modulus that is measured at room temperature tends to lie below the true one at 0 K.", "The starting structure is a measured one from the Crystallography Open Database, with 2 atoms in the primitive cell.", "Our PAW files hold the 4f electrons of Sm in the core, as those of a trivalent ion, so its 4f moments and levels are left out unless a method treats that shell by name. The crystal may really hold Sm²⁺, and values for the trivalent ion would then be far off through no fault of the functionals.", "A method without structure_from relaxed the crystal itself. Its time sums all of its runs on this crystal, with any search of magnetic orders. A method with structure_from starts from that ground state, whose runs its time leaves out, and so does one with relaxed_again_from, which then relaxes the crystal by its own method. Runs on elements and free atoms, which many crystals share, are mostly left out too. Machines differ, so like runs' times can differ severalfold. K-points are counted before symmetry."], "notes_on_several_methods": [{"methods": ["B3LYP", "PBE0", "r²SCAN0", "r²SCANh"], "note": "With unscreened exchange a metal's shear constants may be further off."}], "caution": "Some of these results are doubtful; see the notes after them.", "measured": [{"quantity": "bulk modulus", "value": 40, "conditions": "give or take 5", "source": "quoted by Svane et al., arXiv:cond-mat/0407349, 2004"}], "calculated": {"the local density approximation": [], "GGAs": [], "GGAs with dispersion forces": [], "meta-GGAs": [], "hybrid functionals": []}, "without_a_value": [{"methods": ["AFQMC on the volume"], "why": "Our set-up doesn't run it: AFQMC isn't set up for Sm, for want of an atomic dataset with which its Hartree–Fock and RPA parts are known to be sound."}, {"methods": ["quasi-harmonic phonons (functional: r2SCAN)", "quasi-harmonic phonons (functional: PBEsol)"], "why": "It ran, and gave no value of this that we count."}, {"methods": ["quasi-harmonic phonons in a learned potential (potential: PET-MAD)"]}, {"methods": ["quasi-harmonic phonons in a learned potential (potential: PET-OMAD)"]}, {"methods": ["quasi-harmonic phonons in a learned potential (potential: PET-OMat)"], "why": "It ran, and gave no value of this that we count. Its report says: Thermal expansion, quasi-harmonic to first order, in the learned potential PET-OMat, which learned PBE: not settled, since on a structure that the potential relaxed and DFT didn't, the crystal's phonons, averaged over its pulls and pushes, have an imaginary mode of 19i cm⁻¹ at q = (0.98, 0.02, 0.02), which has 66% of its kinetic energy on Sm. It may be unstable, or turn so under a slight strain, but a potential can also invent such a mode."}, {"methods": ["the RPA on the bulk modulus"], "why": "Our set-up doesn't run it: This tool takes no Sm. With the 4f shell frozen, as it is here, the RPA favoured denser crystals of Pr to Sm too much in our tests, by 40 to 110 meV per atom between volumes 22% apart."}], "notes_on_the_results": {"notes_on_several_methods": [{"methods": ["B3LYP", "HSE06", "HSE06+D3", "HSEsol", "PBE0", "r²SCAN0", "r²SCANh"], "note": "r²SCAN has next to no gap there, so that correction is rough."}]}}